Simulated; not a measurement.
{"formula": "HoFeO3", "space_group": "Pnma", "property": "magnetic order and moments", "units": {}, "notes": ["A real order can be non-collinear, or repeat over a longer distance than any of the few arrangements that are calculated.", "A calculated order is given here only by its sort, so an antiferromagnetic one may have another pattern than the measured one.", "The measured volume is a single paper's, mostly at room temperature, and other papers' can differ from it by 1 or 2%.", "The starting structure is a measured one from the Crystallography Open Database, with 20 atoms in the primitive cell.", "Our PAW files hold the 4f electrons of Ho in the core, as those of a trivalent ion, so its 4f moments and levels are left out unless a method treats that shell by name.", "The ground states with a U are in r²SCAN+U (U = 2.5 eV on Fe) and PBE+U (U = 3.5 eV on Fe).", "Each ground state has the lowest of a few collinear magnetic orders, which needn't be the real crystal's.", "A method without structure_from relaxed the crystal itself. Its time sums all of its runs on this crystal, with any search of magnetic orders. A method with structure_from starts from that ground state, whose runs its time leaves out, and so does one with relaxed_again_from, which then relaxes the crystal by its own method. Runs on elements and free atoms, which many crystals share, are mostly left out too. Machines differ, so like runs' times can differ severalfold. K-points are counted before symmetry."], "measured": [{"quantity": "magnetic order of Fe", "value": "antiferromagnetic", "conditions": "of the Fe moments, in a G-type pattern, at 2.5 K, by neutron diffraction, on a single crystal", "source": "Chatterji et al., arXiv:1604.08349, 2016"}], "calculated": {"the local density approximation": [{"method": "LDA, among collinear orders", "program": "dft", "notes": ["The ground state's runs didn't search the filling of the open d or f shell, so a state of lower energy, perhaps with a gap, may have been missed."], "values": {"magnetic order of Fe": "ferromagnetic"}, "volume_above_measured_percent": -13.7, "vCPU_hours": 9.5, "longest_run": "LDA single point (80 atoms, 128 k-points, spin-polarised): 8.1 min on 16 vCPUs (AMD EPYC)"}], "GGAs": [{"method": "BLYP, among collinear orders", "program": "dft", "notes": ["The ground state's runs didn't search the filling of the open d or f shell, so a state of lower energy, perhaps with a gap, may have been missed."], "values": {"magnetic order of Fe": "antiferromagnetic"}, "volume_above_measured_percent": 4.0, "vCPU_hours": 18, "longest_run": "BLYP single point with band energies (40 atoms, 210 k-points, bands at 66 k-points, spin-polarised): 8.7 min on 16 vCPUs (Intel Xeon)"}, {"method": "PBE, among collinear orders", "program": "dft", "values": {"magnetic order of Fe": "antiferromagnetic"}, "volume_above_measured_percent": 0.9, "vCPU_hours": 5.4, "longest_run": "PBE relaxation (20 atoms, 180 k-points, spin-polarised, 12 steps): 3.7 min on 16 vCPUs (Intel Xeon)"}, {"method": "PBEsol, among collinear orders", "program": "dft", "values": {"magnetic order of Fe": "antiferromagnetic"}, "volume_above_measured_percent": -3.4, "vCPU_hours": 10, "longest_run": "PBEsol relaxation (40 atoms, 96 k-points, spin-polarised, 6 steps): 6.2 min on 16 vCPUs (AMD EPYC)"}, {"method": "revPBE, among collinear orders", "program": "dft", "values": {"magnetic order of Fe": "antiferromagnetic"}, "volume_above_measured_percent": 3.2, "vCPU_hours": 5.3, "longest_run": "revPBE relaxation (20 atoms, 180 k-points, spin-polarised, 13 steps): 3.2 min on 16 vCPUs (Intel Xeon)"}, {"method": "RPBE, among collinear orders", "program": "dft", "values": {"magnetic order of Fe": "antiferromagnetic"}, "volume_above_measured_percent": 4.0, "vCPU_hours": 5.5, "longest_run": "RPBE relaxation (20 atoms, 420 k-points, spin-polarised, 5 steps): 3.1 min on 16 vCPUs (Intel Xeon)"}], "GGAs with dispersion forces": [{"method": "PBE+D3, among collinear orders", "program": "dft", "values": {"magnetic order of Fe": "antiferromagnetic"}, "volume_above_measured_percent": -0.9, "vCPU_hours": 8.0, "longest_run": "PBE+D3 relaxation (20 atoms, 200 k-points, spin-polarised, 11 steps): 7.2 min on 16 vCPUs (AMD EPYC)"}, {"method": "revPBE+D3, among collinear orders", "program": "dft", "values": {"magnetic order of Fe": "antiferromagnetic"}, "volume_above_measured_percent": -0.4, "vCPU_hours": 6.2, "longest_run": "revPBE+D3 relaxation (20 atoms, 200 k-points, spin-polarised, 9 steps): 4.7 min on 16 vCPUs (AMD EPYC)"}], "meta-GGAs": [{"method": "r²SCAN+D3, among collinear orders", "program": "dft", "values": {"magnetic order of Fe": "antiferromagnetic"}, "volume_above_measured_percent": -2.1, "vCPU_hours": 2.4, "longest_run": "r²SCAN+D3 single point (20 atoms, 64 k-points, spin-polarised, light settings): 49 s on 4 vCPUs (Intel Xeon)"}, {"method": "r²SCAN+D4, among collinear orders", "program": "dft", "values": {"magnetic order of Fe": "antiferromagnetic"}, "volume_above_measured_percent": -1.9, "vCPU_hours": 2.4, "longest_run": "r²SCAN+D4 relaxation (20 atoms, 90 k-points, spin-polarised, 7 steps): 57 s on 16 vCPUs (AMD EPYC)"}, {"method": "r²SCAN+rVV10, among collinear orders", "program": "dft", "values": {"magnetic order of Fe": "antiferromagnetic"}, "volume_above_measured_percent": -2.3, "vCPU_hours": 3.0, "longest_run": "r²SCAN+rVV10 relaxation (20 atoms, 54 k-points, spin-polarised, 7 steps): 1.9 min on 16 vCPUs (AMD EPYC)"}, {"method": "r²SCAN, among collinear orders", "program": "dft", "values": {"magnetic order of Fe": "antiferromagnetic"}, "volume_above_measured_percent": -1.3, "vCPU_hours": 2.2, "longest_run": "r²SCAN single point (20 atoms, 54 k-points, spin-polarised): 39 s on 4 vCPUs (Intel Xeon)"}], "functionals with a Hubbard U": [{"method": "PBE+U, among collinear orders", "program": "dft", "values": {"magnetic order of Fe": "antiferromagnetic"}, "volume_above_measured_percent": 2.3, "vCPU_hours": 3.6, "longest_run": "PBE+U relaxation (20 atoms, 54 k-points, spin-polarised, 14 steps): 4.6 min on 16 vCPUs (Intel Xeon)"}, {"method": "r²SCAN+U, among collinear orders", "program": "dft", "values": {"magnetic order of Fe": "antiferromagnetic"}, "volume_above_measured_percent": -0.6, "vCPU_hours": 5.7, "longest_run": "r²SCAN+U relaxation (20 atoms, 54 k-points, spin-polarised, 15 steps): 13 min on 16 vCPUs (AMD EPYC)"}], "hybrid functionals": [{"method": "B3LYP, among a few collinear orders from r²SCAN's search", "program": "dft", "values": {"magnetic order of Fe": "antiferromagnetic"}, "volume_above_measured_percent": 1.7, "vCPU_hours": 9.7, "longest_run": "B3LYP relaxation (20 atoms, 24 k-points, spin-polarised, 7 steps): 12 min on 16 vCPUs (Intel Xeon)"}, {"method": "HSE06+D3, among a few collinear orders from r²SCAN's search", "program": "dft", "values": {"magnetic order of Fe": "antiferromagnetic"}, "volume_above_measured_percent": -3.1, "vCPU_hours": 9.1, "longest_run": "HSE06+D3 relaxation (20 atoms, 24 k-points, spin-polarised, 5 steps): 6.0 min on 16 vCPUs (AMD EPYC)"}, {"method": "HSE06, among a few collinear orders from r²SCAN's search", "program": "dft", "values": {"magnetic order of Fe": "antiferromagnetic"}, "volume_above_measured_percent": -1.1, "vCPU_hours": 7.3, "longest_run": "HSE06 relaxation (20 atoms, 24 k-points, spin-polarised, 5 steps): 6.3 min on 16 vCPUs (AMD EPYC)"}, {"method": "HSEsol, among a few collinear orders from r²SCAN's search", "program": "dft", "values": {"magnetic order of Fe": "antiferromagnetic"}, "volume_above_measured_percent": -3.6, "vCPU_hours": 8.2, "longest_run": "HSEsol relaxation (20 atoms, 24 k-points, spin-polarised, 5 steps): 6.3 min on 16 vCPUs (AMD EPYC)"}, {"method": "PBE0, among a few collinear orders from r²SCAN's search", "program": "dft", "values": {"magnetic order of Fe": "antiferromagnetic"}, "volume_above_measured_percent": -1.1, "vCPU_hours": 7.6, "longest_run": "PBE0 relaxation (20 atoms, 24 k-points, spin-polarised, 5 steps): 5.2 min on 16 vCPUs (AMD EPYC)"}, {"method": "r²SCAN0, among a few collinear orders from r²SCAN's search", "program": "dft", "values": {"magnetic order of Fe": "antiferromagnetic"}, "volume_above_measured_percent": -2.4, "vCPU_hours": 9.1, "longest_run": "r²SCAN0 relaxation (20 atoms, 24 k-points, spin-polarised, 6 steps): 9.6 min on 16 vCPUs (Intel Xeon)"}, {"method": "r²SCANh, among a few collinear orders from r²SCAN's search", "program": "dft", "values": {"magnetic order of Fe": "antiferromagnetic"}, "volume_above_measured_percent": -1.7, "vCPU_hours": 7.4, "longest_run": "r²SCANh relaxation (20 atoms, 24 k-points, spin-polarised, 4 steps): 5.5 min on 16 vCPUs (Intel Xeon)"}]}}